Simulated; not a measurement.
{"formula": "CuInTe2", "space_group": "I-42d", "property": "cell", "units": {"volume": "Å³ per atom", "a": "Å", "c": "Å"}, "notes": ["The measured volume is a single paper's, mostly at room temperature, and other papers' can differ from it by 1 or 2%.", "A calculated cell leaves out zero-point and thermal expansion, unless its method names them.", "The starting structure is a measured one from the Crystallography Open Database, with 8 atoms in the primitive cell.", "A method without structure_from relaxed the crystal itself. Its time sums all of its runs on this crystal, with any search of magnetic orders. A method with structure_from starts from that ground state, whose runs its time leaves out, and so does one with relaxed_again_from, which then relaxes the crystal by its own method. Runs on elements and free atoms, which many crystals share, are mostly left out too. Machines differ, so like runs' times can differ severalfold. K-points are counted before symmetry."], "measured": [{"quantity": "volume", "value": 29.33, "conditions": "at an unlisted temperature", "source": "Hahn et al., Zeitschrift für anorganische und allgemeine Chemie 271, 153, 1953; COD 1542207"}, {"quantity": "a", "value": 6.167, "conditions": "at an unlisted temperature", "source": "Hahn et al., Zeitschrift für anorganische und allgemeine Chemie 271, 153, 1953; COD 1542207"}, {"quantity": "c", "value": 12.34, "conditions": "at an unlisted temperature", "source": "Hahn et al., Zeitschrift für anorganische und allgemeine Chemie 271, 153, 1953; COD 1542207"}], "calculated": {"the local density approximation": [{"method": "LDA", "program": "our DFT code", "values": {"volume": 28.61, "a": 6.114, "c": 12.246}, "minus_measured": {"volume": -0.72, "a": -0.053, "c": -0.094}, "volume_above_measured_percent": -2.4, "vCPU_hours": 0.22, "longest_run": "Our DFT code, LDA relaxation (8 atoms, 200 k-points, 5 steps): 63 s on 4 vCPUs (Intel Xeon)"}], "GGAs": [{"method": "AM05", "program": "VASP 6.6.1", "values": {"volume": 29.86, "a": 6.199, "c": 12.432}, "minus_measured": {"volume": 0.53, "a": 0.032, "c": 0.092}, "volume_above_measured_percent": 1.8}, {"method": "BLYP", "program": "our DFT code", "values": {"volume": 33.59, "a": 6.444, "c": 12.945}, "minus_measured": {"volume": 4.26, "a": 0.277, "c": 0.605}, "volume_above_measured_percent": 14.5, "vCPU_hours": 0.32, "longest_run": "Our DFT code, BLYP relaxation (8 atoms, 147 k-points, 7 steps): 68 s on 4 vCPUs (Intel Xeon)"}, {"method": "PBE", "program": "VASP 6.6.1", "values": {"volume": 31.31, "a": 6.295, "c": 12.643}, "minus_measured": {"volume": 1.98, "a": 0.128, "c": 0.303}, "volume_above_measured_percent": 6.7}, {"method": "PBE", "program": "our DFT code", "values": {"volume": 31.28, "a": 6.294, "c": 12.632}, "minus_measured": {"volume": 1.95, "a": 0.127, "c": 0.292}, "volume_above_measured_percent": 6.6, "vCPU_hours": 0.32, "longest_run": "Our DFT code, PBE relaxation (8 atoms, 147 k-points, 5 steps): 76 s on 4 vCPUs (Intel Xeon)"}, {"method": "PBEsol", "program": "our DFT code", "values": {"volume": 29.56, "a": 6.179, "c": 12.389}, "minus_measured": {"volume": 0.23, "a": 0.012, "c": 0.049}, "volume_above_measured_percent": 0.8, "vCPU_hours": 0.31, "longest_run": "Our DFT code, PBEsol relaxation (8 atoms, 147 k-points, 5 steps): 43 s on 4 vCPUs (Intel Xeon)"}, {"method": "PBEsol", "program": "VASP 6.6.1", "values": {"volume": 29.58, "a": 6.18, "c": 12.391}, "minus_measured": {"volume": 0.25, "a": 0.013, "c": 0.051}, "volume_above_measured_percent": 0.8}, {"method": "revPBE", "program": "our DFT code", "values": {"volume": 32.2, "a": 6.354, "c": 12.762}, "minus_measured": {"volume": 2.87, "a": 0.187, "c": 0.422}, "volume_above_measured_percent": 9.8, "vCPU_hours": 0.35, "longest_run": "Our DFT code, revPBE single point with band energies (8 atoms, 200 k-points, bands at 99 k-points): 42 s on 4 vCPUs (Intel Xeon)"}, {"method": "RPBE", "program": "our DFT code", "values": {"volume": 32.57, "a": 6.378, "c": 12.811}, "minus_measured": {"volume": 3.24, "a": 0.211, "c": 0.471}, "volume_above_measured_percent": 11.0, "vCPU_hours": 0.32, "longest_run": "Our DFT code, RPBE single point with band energies (8 atoms, 200 k-points, bands at 99 k-points): 38 s on 4 vCPUs (Intel Xeon)"}], "GGAs with dispersion forces": [{"method": "BEEF-vdW", "program": "VASP 6.6.1", "values": {"volume": 32.2, "a": 6.353, "c": 12.767}, "minus_measured": {"volume": 2.87, "a": 0.186, "c": 0.427}, "volume_above_measured_percent": 9.8}, {"method": "optB86b-vdW", "program": "VASP 6.6.1", "values": {"volume": 30.55, "a": 6.244, "c": 12.535}, "minus_measured": {"volume": 1.22, "a": 0.077, "c": 0.195}, "volume_above_measured_percent": 4.1}, {"method": "optB88-vdW", "program": "VASP 6.6.1", "values": {"volume": 31.16, "a": 6.285, "c": 12.62}, "minus_measured": {"volume": 1.83, "a": 0.118, "c": 0.28}, "volume_above_measured_percent": 6.2}, {"method": "PBE+D3", "program": "our DFT code", "values": {"volume": 29.89, "a": 6.202, "c": 12.433}, "minus_measured": {"volume": 0.56, "a": 0.035, "c": 0.093}, "volume_above_measured_percent": 1.9, "vCPU_hours": 0.23, "longest_run": "Our DFT code, PBE+D3 single point with band energies (8 atoms, 200 k-points, bands at 99 k-points): 82 s on 4 vCPUs (Intel Xeon)"}, {"method": "rev-vdW-DF2", "program": "VASP 6.6.1", "values": {"volume": 30.66, "a": 6.252, "c": 12.551}, "minus_measured": {"volume": 1.33, "a": 0.085, "c": 0.211}, "volume_above_measured_percent": 4.5}, {"method": "revPBE+D3", "program": "our DFT code", "values": {"volume": 29.46, "a": 6.173, "c": 12.369}, "minus_measured": {"volume": 0.13, "a": 0.006, "c": 0.029}, "volume_above_measured_percent": 0.4, "vCPU_hours": 0.14, "longest_run": "Our DFT code, revPBE+D3 relaxation (8 atoms, 75 k-points, 5 steps): 35 s on 4 vCPUs (Intel Xeon)"}, {"method": "rVV10", "program": "VASP 6.6.1", "values": {"volume": 31.78, "a": 6.327, "c": 12.703}, "minus_measured": {"volume": 2.45, "a": 0.16, "c": 0.363}, "volume_above_measured_percent": 8.3}, {"method": "vdW-DF-cx", "program": "VASP 6.6.1", "values": {"volume": 29.98, "a": 6.207, "c": 12.45}, "minus_measured": {"volume": 0.65, "a": 0.04, "c": 0.11}, "volume_above_measured_percent": 2.2}, {"method": "vdW-DF2", "program": "VASP 6.6.1", "values": {"volume": 34.47, "a": 6.498, "c": 13.063}, "minus_measured": {"volume": 5.14, "a": 0.331, "c": 0.723}, "volume_above_measured_percent": 17.5}, {"method": "vdW-DF3-opt2", "program": "VASP 6.6.1", "values": {"volume": 30.48, "a": 6.24, "c": 12.525}, "minus_measured": {"volume": 1.15, "a": 0.073, "c": 0.185}, "volume_above_measured_percent": 3.9}], "meta-GGAs": [{"method": "LAK", "program": "VASP 6.6.1", "values": {"volume": 32.27, "a": 6.367, "c": 12.738}, "minus_measured": {"volume": 2.94, "a": 0.2, "c": 0.398}, "volume_above_measured_percent": 10.0}, {"method": "MS2", "program": "VASP 6.6.1", "values": {"volume": 29.57, "a": 6.191, "c": 12.346}, "minus_measured": {"volume": 0.24, "a": 0.024, "c": 0.006}, "volume_above_measured_percent": 0.8}, {"method": "revTPSS", "program": "VASP 6.6.1", "values": {"volume": 29.99, "a": 6.219, "c": 12.41}, "minus_measured": {"volume": 0.66, "a": 0.052, "c": 0.07}, "volume_above_measured_percent": 2.3}, {"method": "r²SCAN", "program": "our DFT code", "values": {"volume": 30.31, "a": 6.232, "c": 12.488}, "minus_measured": {"volume": 0.98, "a": 0.065, "c": 0.148}, "volume_above_measured_percent": 3.3, "vCPU_hours": 0.26, "longest_run": "Our DFT code, r²SCAN relaxation (8 atoms, 75 k-points, 4 steps): 31 s on 16 vCPUs (Intel Xeon)"}, {"method": "r²SCAN", "program": "VASP 6.6.1", "values": {"volume": 30.28, "a": 6.238, "c": 12.449}, "minus_measured": {"volume": 0.95, "a": 0.071, "c": 0.109}, "volume_above_measured_percent": 3.2}, {"method": "r²SCAN", "program": "ABINIT 10.8.3", "values": {"volume": 30.45, "a": 6.249, "c": 12.477}, "minus_measured": {"volume": 1.12, "a": 0.082, "c": 0.137}, "volume_above_measured_percent": 3.8}, {"method": "r²SCAN+D3", "program": "our DFT code", "values": {"volume": 29.78, "a": 6.196, "c": 12.41}, "minus_measured": {"volume": 0.45, "a": 0.029, "c": 0.07}, "volume_above_measured_percent": 1.5, "vCPU_hours": 0.17, "longest_run": "Our DFT code, r²SCAN+D3 relaxation (8 atoms, 75 k-points, 4 steps): 45 s on 4 vCPUs (Intel Xeon)"}, {"method": "r²SCAN+D4", "program": "our DFT code", "values": {"volume": 29.93, "a": 6.207, "c": 12.432}, "minus_measured": {"volume": 0.6, "a": 0.04, "c": 0.092}, "volume_above_measured_percent": 2.1, "vCPU_hours": 0.15, "longest_run": "Our DFT code, r²SCAN+D4 relaxation (8 atoms, 75 k-points, 4 steps): 34 s on 4 vCPUs (Intel Xeon)"}, {"method": "r²SCAN+rVV10", "program": "our DFT code", "values": {"volume": 29.81, "a": 6.199, "c": 12.415}, "minus_measured": {"volume": 0.48, "a": 0.032, "c": 0.075}, "volume_above_measured_percent": 1.6, "vCPU_hours": 0.29, "longest_run": "Our DFT code, r²SCAN+rVV10 relaxation (8 atoms, 75 k-points, 4 steps): 72 s on 4 vCPUs (AMD EPYC)"}, {"method": "SCAN", "program": "VASP 6.6.1", "values": {"volume": 29.84, "a": 6.209, "c": 12.382}, "minus_measured": {"volume": 0.51, "a": 0.042, "c": 0.042}, "volume_above_measured_percent": 1.7}], "hybrid functionals": [{"method": "B3LYP", "program": "our DFT code", "values": {"volume": 32.36, "a": 6.368, "c": 12.767}, "minus_measured": {"volume": 3.03, "a": 0.201, "c": 0.427}, "volume_above_measured_percent": 10.3, "vCPU_hours": 3.3, "longest_run": "Our DFT code, B3LYP relaxation (8 atoms, 32 k-points, 5 steps): 3.5 min on 16 vCPUs (Intel Xeon)"}, {"method": "HSE06", "program": "our DFT code", "values": {"volume": 30.58, "a": 6.248, "c": 12.533}, "minus_measured": {"volume": 1.25, "a": 0.081, "c": 0.193}, "volume_above_measured_percent": 4.2, "vCPU_hours": 3.1, "longest_run": "Our DFT code, HSE06 relaxation (8 atoms, 32 k-points, 4 steps): 4.4 min on 16 vCPUs (Intel Xeon)"}, {"method": "HSE06+D3", "program": "our DFT code", "values": {"volume": 28.97, "a": 6.137, "c": 12.307}, "minus_measured": {"volume": -0.36, "a": -0.03, "c": -0.033}, "volume_above_measured_percent": -1.2, "vCPU_hours": 2.4, "longest_run": "Our DFT code, HSE06+D3 relaxation (8 atoms, 32 k-points, 5 steps): 2.1 min on 16 vCPUs (Intel Xeon)"}, {"method": "HSEsol", "program": "our DFT code", "values": {"volume": 29.43, "a": 6.17, "c": 12.372}, "minus_measured": {"volume": 0.1, "a": 0.003, "c": 0.032}, "volume_above_measured_percent": 0.3, "vCPU_hours": 2.6, "longest_run": "Our DFT code, HSEsol single point (8 atoms, 32 k-points, spin-polarised): 2.7 min on 16 vCPUs (Intel Xeon)"}, {"method": "PBE0", "program": "our DFT code", "values": {"volume": 30.5, "a": 6.242, "c": 12.522}, "minus_measured": {"volume": 1.17, "a": 0.075, "c": 0.182}, "volume_above_measured_percent": 4.0, "vCPU_hours": 3.4, "longest_run": "Our DFT code, PBE0 relaxation (8 atoms, 32 k-points, 4 steps): 2.9 min on 16 vCPUs (Intel Xeon)"}, {"method": "r²SCAN0", "program": "our DFT code", "values": {"volume": 30.1, "a": 6.218, "c": 12.459}, "minus_measured": {"volume": 0.77, "a": 0.051, "c": 0.119}, "volume_above_measured_percent": 2.6, "vCPU_hours": 4.5, "longest_run": "Our DFT code, r²SCAN0 relaxation (8 atoms, 32 k-points, 5 steps): 5.8 min on 16 vCPUs (Intel Xeon)"}, {"method": "r²SCANh", "program": "our DFT code", "values": {"volume": 30.2, "a": 6.224, "c": 12.475}, "minus_measured": {"volume": 0.87, "a": 0.057, "c": 0.135}, "volume_above_measured_percent": 3.0, "vCPU_hours": 2.7, "longest_run": "Our DFT code, r²SCANh single point (8 atoms, 32 k-points, spin-polarised): 2.4 min on 16 vCPUs (Intel Xeon)"}]}, "without_a_value": [{"methods": ["r²SCAN-L in VASP"], "why": "Our set-up doesn't run it."}, {"methods": ["OFR2 in VASP"], "why": "Our set-up doesn't run it."}]}